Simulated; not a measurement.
{"formula": "MgTiO3", "space_group": "R-3", "property": "permittivity and refractive index", "units": {}, "notes": ["A static permittivity can change greatly with temperature where a phonon is soft.", "The starting structure is a measured one from the Crystallography Open Database, with 10 atoms in the primitive cell.", "A method without structure_from relaxed the crystal itself. Its time sums all of its runs on this crystal, with any search of magnetic orders. A method with structure_from starts from that ground state, whose runs its time leaves out, and so does one with relaxed_again_from, which then relaxes the crystal by its own method. Runs on elements and free atoms, which many crystals share, are mostly left out too. Machines differ, so like runs' times can differ severalfold. K-points are counted before symmetry."], "notes_on_several_methods": [{"methods": ["B3LYP", "HSE06", "HSE06+D3", "HSEsol", "PBE0", "r²SCAN0", "r²SCANh"], "note": "The force constants come from a coarser k-mesh than usual, and are corrected by the change that r²SCAN shows between the two."}], "measured": [{"quantity": "static permittivity", "value": 18.2, "conditions": "by microwave dielectric measurement, on a polycrystal", "source": "Mali et al., Journal of Materials Chemistry C, 2024"}], "calculated": {"the local density approximation": [{"method": "LDA", "program": "our DFT code", "structure_from": "LDA", "calculation": "the dielectric response", "values": {"static permittivity": 18.2}, "details": {"static permittivity": "a mean over directions, with 21.3 along a and 11.8 along c of the calculated R-3 cell"}, "minus_measured": {"static permittivity": 0.0}, "vCPU_hours": 0.15, "longest_run": "Our DFT code, LDA DFPT Γ-point phonons, permittivity and Born charges with their ground state (10 atoms, 98 k-points, 128-point k-mesh for the field's response in a reduced basis): 34 s on 16 vCPUs (Intel Xeon)"}], "GGAs": [{"method": "BLYP", "program": "our DFT code", "structure_from": "BLYP", "calculation": "the dielectric response", "values": {"static permittivity": 21.0}, "details": {"static permittivity": "a mean over directions, with 24.9 along a and 13.2 along c of the calculated R-3 cell"}, "minus_measured": {"static permittivity": 2.8}, "vCPU_hours": 0.21, "longest_run": "Our DFT code, BLYP DFPT Γ-point phonons, permittivity and Born charges with their ground state (10 atoms, 98 k-points, 128-point k-mesh for the field's response in a reduced basis): 47 s on 16 vCPUs (Intel Xeon)"}, {"method": "PBE", "program": "our DFT code", "structure_from": "PBE", "calculation": "the dielectric response", "values": {"static permittivity": 20.2}, "details": {"static permittivity": "a mean over directions, with 23.9 along a and 12.9 along c of the calculated R-3 cell"}, "minus_measured": {"static permittivity": 2.0}, "vCPU_hours": 0.73, "longest_run": "Our DFT code, PBE DFPT Γ-point phonons, permittivity and Born charges with their ground state (10 atoms, 98 k-points, 128-point k-mesh for the field's response in a reduced basis): 2.7 min on 16 vCPUs (Intel Xeon)"}, {"method": "PBEsol", "program": "our DFT code", "structure_from": "PBEsol", "calculation": "the dielectric response", "values": {"static permittivity": 19.0}, "details": {"static permittivity": "a mean over directions, with 22.3 along a and 12.3 along c of the calculated R-3 cell"}, "minus_measured": {"static permittivity": 0.8}, "vCPU_hours": 0.37, "longest_run": "Our DFT code, PBEsol DFPT Γ-point phonons, permittivity and Born charges with their ground state (10 atoms, 98 k-points, 128-point k-mesh for the field's response in a reduced basis): 84 s on 16 vCPUs (Intel Xeon)"}, {"method": "revPBE", "program": "our DFT code", "structure_from": "revPBE", "calculation": "the dielectric response", "values": {"static permittivity": 21.1}, "details": {"static permittivity": "a mean over directions, with 25 along a and 13.3 along c of the calculated R-3 cell"}, "minus_measured": {"static permittivity": 2.9}, "vCPU_hours": 0.22, "longest_run": "Our DFT code, revPBE DFPT Γ-point phonons, permittivity and Born charges with their ground state (10 atoms, 98 k-points, 128-point k-mesh for the field's response in a reduced basis): 49 s on 16 vCPUs (Intel Xeon)"}, {"method": "RPBE", "program": "our DFT code", "structure_from": "RPBE", "calculation": "the dielectric response", "values": {"static permittivity": 21.4}, "details": {"static permittivity": "a mean over directions, with 25.3 along a and 13.5 along c of the calculated R-3 cell"}, "minus_measured": {"static permittivity": 3.2}, "vCPU_hours": 0.42, "longest_run": "Our DFT code, RPBE DFPT Γ-point phonons, permittivity and Born charges with their ground state (10 atoms, 98 k-points, 128-point k-mesh for the field's response in a reduced basis): 94 s on 16 vCPUs (Intel Xeon)"}], "GGAs with dispersion forces": [{"method": "PBE+D3", "program": "our DFT code", "structure_from": "PBE+D3", "calculation": "the dielectric response", "values": {"static permittivity": 19.0}, "details": {"static permittivity": "a mean over directions, with 22.4 along a and 12.2 along c of the calculated R-3 cell"}, "minus_measured": {"static permittivity": 0.8}, "vCPU_hours": 0.2, "longest_run": "Our DFT code, PBE+D3 DFPT Γ-point phonons, permittivity and Born charges with their ground state (10 atoms, 98 k-points, 128-point k-mesh for the field's response in a reduced basis): 45 s on 16 vCPUs (Intel Xeon)"}, {"method": "revPBE+D3", "program": "our DFT code", "structure_from": "revPBE+D3", "calculation": "the dielectric response", "values": {"static permittivity": 18.7}, "details": {"static permittivity": "a mean over directions, with 22.1 along a and 12 along c of the calculated R-3 cell"}, "minus_measured": {"static permittivity": 0.5}, "vCPU_hours": 0.23, "longest_run": "Our DFT code, revPBE+D3 DFPT Γ-point phonons, permittivity and Born charges with their ground state (10 atoms, 98 k-points, 128-point k-mesh for the field's response in a reduced basis): 52 s on 16 vCPUs (Intel Xeon)"}], "meta-GGAs": [{"method": "r²SCAN", "program": "our DFT code", "structure_from": "r²SCAN", "calculation": "the dielectric response", "values": {"static permittivity": 18.0}, "details": {"static permittivity": "a mean over directions, with 21.1 along a and 11.7 along c of the calculated R-3 cell"}, "minus_measured": {"static permittivity": -0.2}, "vCPU_hours": 0.35, "longest_run": "Our DFT code, r²SCAN DFPT Γ-point phonons, permittivity and Born charges with their ground state (10 atoms, 98 k-points): 79 s on 16 vCPUs (Intel Xeon)"}, {"method": "r²SCAN", "program": "VASP 6.6.1", "structure_from": "r²SCAN", "calculation": "the dielectric response", "notes": ["VASP calculated the response to a field from finite fields, and the vibrations at Γ from displacements in r²SCAN, for the crystal as our DFT code relaxed it."], "values": {"static permittivity": 17.9}, "details": {"static permittivity": "a mean over directions, with 21 along a and 11.6 along c of the calculated R-3 cell"}, "minus_measured": {"static permittivity": -0.3}}, {"method": "r²SCAN+D3", "program": "our DFT code", "structure_from": "r²SCAN+D3", "calculation": "the dielectric response", "values": {"static permittivity": 17.5}, "details": {"static permittivity": "a mean over directions, with 20.5 along a and 11.4 along c of the calculated R-3 cell"}, "minus_measured": {"static permittivity": -0.7}, "vCPU_hours": 0.35, "longest_run": "Our DFT code, r²SCAN+D3 DFPT Γ-point phonons, permittivity and Born charges with their ground state (10 atoms, 98 k-points): 78 s on 16 vCPUs (Intel Xeon)"}, {"method": "r²SCAN+D4", "program": "our DFT code", "structure_from": "r²SCAN+D4", "calculation": "the dielectric response", "values": {"static permittivity": 17.7}, "details": {"static permittivity": "a mean over directions, with 20.8 along a and 11.5 along c of the calculated R-3 cell"}, "minus_measured": {"static permittivity": -0.5}, "vCPU_hours": 0.96, "longest_run": "Our DFT code, r²SCAN+D4 finite-difference Γ-point phonons with their ground state (10 atoms, 98 k-points): 2.1 min on 16 vCPUs (Intel Xeon)"}, {"method": "r²SCAN+rVV10", "program": "our DFT code", "structure_from": "r²SCAN+rVV10", "calculation": "the dielectric response", "values": {"static permittivity": 17.6}, "details": {"static permittivity": "a mean over directions, with 20.6 along a and 11.5 along c of the calculated R-3 cell"}, "minus_measured": {"static permittivity": -0.6}, "vCPU_hours": 1.6, "longest_run": "Our DFT code, r²SCAN+rVV10 finite-difference Γ-point phonons with their ground state (10 atoms, 98 k-points): 5.0 min on 16 vCPUs (Intel Xeon)"}], "hybrid functionals": [{"method": "B3LYP", "program": "our DFT code", "structure_from": "B3LYP", "calculation": "the dielectric response", "values": {"static permittivity": 19.1}, "details": {"static permittivity": "a mean over directions, with 22.5 along a and 12.4 along c of the calculated R-3 cell"}, "minus_measured": {"static permittivity": 0.9}, "vCPU_hours": 4.0, "longest_run": "Our DFT code, B3LYP DFPT Γ-point phonons with their ground state (10 atoms, 4×4×4 k-mesh): 8.5 min on 16 vCPUs (Intel Xeon)"}, {"method": "HSE06", "program": "our DFT code", "structure_from": "HSE06", "calculation": "the dielectric response", "values": {"static permittivity": 18.0}, "details": {"static permittivity": "a mean over directions, with 21 along a and 12 along c of the calculated R-3 cell"}, "minus_measured": {"static permittivity": -0.2}, "vCPU_hours": 5.7, "longest_run": "Our DFT code, HSE06 DFPT permittivity and Born charges with their ground state (10 atoms, 3×3×3 k-mesh, 4×4×4 k-mesh for the field's response in a reduced basis, 3×3×3 k-mesh for the exact exchange in that response): 15 min on 16 vCPUs (Intel Xeon)"}, {"method": "HSE06+D3", "program": "our DFT code", "structure_from": "HSE06+D3", "calculation": "the dielectric response", "values": {"static permittivity": 16.8}, "details": {"static permittivity": "a mean over directions, with 19.6 along a and 11.2 along c of the calculated R-3 cell"}, "minus_measured": {"static permittivity": -1.4}, "vCPU_hours": 4.3, "longest_run": "Our DFT code, HSE06+D3 DFPT Γ-point phonons with their ground state (10 atoms, 4×4×4 k-mesh): 7.8 min on 16 vCPUs (Intel Xeon)"}, {"method": "HSEsol", "program": "our DFT code", "structure_from": "HSEsol", "calculation": "the dielectric response", "values": {"static permittivity": 17.2}, "details": {"static permittivity": "a mean over directions, with 20 along a and 11.5 along c of the calculated R-3 cell"}, "minus_measured": {"static permittivity": -1.0}, "vCPU_hours": 3.6, "longest_run": "Our DFT code, HSEsol DFPT Γ-point phonons with their ground state (10 atoms, 4×4×4 k-mesh): 5.9 min on 16 vCPUs (Intel Xeon)"}, {"method": "PBE0", "program": "our DFT code", "structure_from": "PBE0", "calculation": "the dielectric response", "values": {"static permittivity": 18.0}, "details": {"static permittivity": "a mean over directions, with 21 along a and 12 along c of the calculated R-3 cell"}, "minus_measured": {"static permittivity": -0.2}, "vCPU_hours": 3.2, "longest_run": "Our DFT code, PBE0 DFPT Γ-point phonons with their ground state (10 atoms, 4×4×4 k-mesh): 5.7 min on 16 vCPUs (Intel Xeon)"}, {"method": "r²SCAN0", "program": "our DFT code", "structure_from": "r²SCAN0", "calculation": "the dielectric response", "values": {"static permittivity": 16.7}, "details": {"static permittivity": "a mean over directions, with 19.5 along a and 11.2 along c of the calculated R-3 cell"}, "minus_measured": {"static permittivity": -1.5}, "vCPU_hours": 4.6, "longest_run": "Our DFT code, r²SCAN0 DFPT Γ-point phonons with their ground state (10 atoms, 4×4×4 k-mesh): 13 min on 16 vCPUs (Intel Xeon)"}, {"method": "r²SCANh", "program": "our DFT code", "structure_from": "r²SCANh", "calculation": "the dielectric response", "values": {"static permittivity": 17.4}, "details": {"static permittivity": "a mean over directions, with 20.4 along a and 11.5 along c of the calculated R-3 cell"}, "minus_measured": {"static permittivity": -0.8}, "vCPU_hours": 2.5, "longest_run": "Our DFT code, r²SCANh DFPT Γ-point phonons with their ground state (10 atoms, 4×4×4 k-mesh): 3.7 min on 16 vCPUs (Intel Xeon)"}]}}